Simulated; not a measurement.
{"formula": "ZnSb", "space_group": "Pbca", "property": "formation and cohesive energy", "units": {"formation energy": "eV per atom", "cohesive energy": "eV per atom"}, "notes": ["A measured enthalpy of formation is usually for about 298 K, and from the elements in their standard states. It includes zero-point motion and the heat that the compound and its elements take up from 0 K, which a calculated formation energy leaves out.", "The measured volume is a single paper's, mostly at room temperature, and other papers' can differ from it by 1 or 2%.", "The starting structure is a measured one from the Crystallography Open Database, with 16 atoms in the primitive cell.", "A method without structure_from relaxed the crystal itself. Its time sums all of its runs on this crystal, with any search of magnetic orders. A method with structure_from starts from that ground state, whose runs its time leaves out, and so does one with relaxed_again_from, which then relaxes the crystal by its own method. Runs on elements and free atoms, which many crystals share, are mostly left out too. Machines differ, so like runs' times can differ severalfold. K-points are counted before symmetry."], "measured": [{"quantity": "enthalpy of formation", "value": -0.0819, "conditions": "at 298 K, by drop solution calorimetry, taken here to be of the form with space group Pbca", "source": "Benigni et al., Calphad, 2017"}, {"quantity": "cohesive energy", "value": 2.12, "conditions": "as an enthalpy, which we made from the first enthalpy of formation above and the elements' measured enthalpies of atomisation at 298 K", "source": "for the elements, Cox et al., CODATA Key Values for Thermodynamics, 1989; Li, A Compendium of Geochemistry, 2000, Table I-2, mostly from the NBS tables of 1982", "remark": "Vibrations, and the free atoms' spin–orbit coupling, usually put such a value below the cohesive energy that is calculated without them, most of all with light or with heavy elements."}], "calculated": {"the local density approximation": [{"method": "LDA", "program": "our DFT code", "notes": ["Its PAW files were made for PBE, and in tests two programs' LDA formation energies typically differed by 0.01 eV per atom, and by 0.02 in oxides."], "values": {"formation energy": 0.005}, "minus_measured": {"formation energy": 0.087}, "volume_above_measured_percent": -5.8, "vCPU_hours": 0.42, "longest_run": "Our DFT code, LDA relaxation (16 atoms, 48 k-points, 7 steps): 64 s on 4 vCPUs (AMD EPYC)"}], "GGAs": [{"method": "AM05", "program": "VASP 6.6.1", "values": {"formation energy": 0.005}, "minus_measured": {"formation energy": 0.087}, "volume_above_measured_percent": -1.9}, {"method": "BLYP", "program": "our DFT code", "values": {"formation energy": -0.059}, "minus_measured": {"formation energy": 0.023}, "volume_above_measured_percent": 12.6, "vCPU_hours": 0.32, "longest_run": "Our DFT code, BLYP relaxation (16 atoms, 48 k-points, 9 steps): 90 s on 4 vCPUs (AMD EPYC)"}, {"method": "PBE", "program": "our DFT code", "values": {"formation energy": -0.029}, "minus_measured": {"formation energy": 0.053}, "volume_above_measured_percent": 3.3, "vCPU_hours": 0.36, "longest_run": "Our DFT code, PBE relaxation (16 atoms, 48 k-points, 8 steps): 60 s on 4 vCPUs (AMD EPYC)"}, {"method": "PBEsol", "program": "our DFT code", "values": {"formation energy": 0.002}, "minus_measured": {"formation energy": 0.084}, "volume_above_measured_percent": -2.7, "vCPU_hours": 0.43, "longest_run": "Our DFT code, PBEsol relaxation (16 atoms, 48 k-points, 8 steps): 71 s on 4 vCPUs (AMD EPYC)"}, {"method": "PBEsol", "program": "VASP 6.6.1", "values": {"formation energy": -0.002}, "minus_measured": {"formation energy": 0.08}, "volume_above_measured_percent": -2.7}, {"method": "revPBE", "program": "our DFT code", "values": {"formation energy": -0.04}, "minus_measured": {"formation energy": 0.042}, "volume_above_measured_percent": 6.2, "vCPU_hours": 0.38, "longest_run": "Our DFT code, revPBE relaxation (16 atoms, 48 k-points, 7 steps): 59 s on 4 vCPUs (AMD EPYC)"}, {"method": "RPBE", "program": "our DFT code", "values": {"formation energy": -0.047}, "minus_measured": {"formation energy": 0.035}, "volume_above_measured_percent": 7.4, "vCPU_hours": 0.49, "longest_run": "Our DFT code, RPBE relaxation (16 atoms, 48 k-points, 9 steps): 90 s on 4 vCPUs (AMD EPYC)"}], "GGAs with dispersion forces": [{"method": "BEEF-vdW", "program": "VASP 6.6.1", "values": {"formation energy": -0.041}, "minus_measured": {"formation energy": 0.041}, "volume_above_measured_percent": 7.1}, {"method": "optB86b-vdW", "program": "VASP 6.6.1", "values": {"formation energy": -0.015}, "minus_measured": {"formation energy": 0.067}, "volume_above_measured_percent": 0.7}, {"method": "optB88-vdW", "program": "VASP 6.6.1", "values": {"formation energy": -0.039}, "minus_measured": {"formation energy": 0.043}, "volume_above_measured_percent": 3.0}, {"method": "PBE+D3", "program": "our DFT code", "values": {"formation energy": 0.011}, "minus_measured": {"formation energy": 0.093}, "volume_above_measured_percent": -2.1, "vCPU_hours": 0.37, "longest_run": "Our DFT code, PBE+D3 relaxation (16 atoms, 48 k-points, 7 steps): 47 s on 4 vCPUs (AMD EPYC)"}, {"method": "rev-vdW-DF2", "program": "VASP 6.6.1", "values": {"formation energy": -0.022}, "minus_measured": {"formation energy": 0.06}, "volume_above_measured_percent": 1.5}, {"method": "revPBE+D3", "program": "our DFT code", "values": {"formation energy": 0.041}, "minus_measured": {"formation energy": 0.123}, "volume_above_measured_percent": -4.2, "vCPU_hours": 0.27, "longest_run": "Our DFT code, revPBE+D3 relaxation (16 atoms, 48 k-points, 8 steps): 60 s on 4 vCPUs (AMD EPYC)"}, {"method": "rVV10", "program": "VASP 6.6.1", "values": {"formation energy": -0.027}, "minus_measured": {"formation energy": 0.055}, "volume_above_measured_percent": 5.9}, {"method": "vdW-DF-cx", "program": "VASP 6.6.1", "values": {"formation energy": -0.004}, "minus_measured": {"formation energy": 0.078}, "volume_above_measured_percent": -1.8}, {"method": "vdW-DF2", "program": "VASP 6.6.1", "values": {"formation energy": -0.087}, "minus_measured": {"formation energy": -0.005}, "volume_above_measured_percent": 22.2, "notes_on_the_results": {"notes": ["Its relaxed structure has space group Pa-3."]}}, {"method": "vdW-DF3-opt2", "program": "VASP 6.6.1", "values": {"formation energy": -0.02}, "minus_measured": {"formation energy": 0.062}, "volume_above_measured_percent": 0.7}], "meta-GGAs": [{"method": "LAK", "program": "VASP 6.6.1", "values": {"formation energy": -0.086}, "minus_measured": {"formation energy": -0.004}, "volume_above_measured_percent": 8.5}, {"method": "OFR2", "program": "VASP 6.6.1", "notes": ["In our tests this functional took one or more elements, which it isn't run on, to energies that seem too low by over 0.1 eV per atom. A compound could do the same."], "values": {"formation energy": -0.048}, "minus_measured": {"formation energy": 0.034}, "volume_above_measured_percent": -2.9}, {"method": "revTPSS", "program": "VASP 6.6.1", "notes": ["In our tests this functional took one or more elements, which it isn't run on, to energies that seem too low by over 0.1 eV per atom. A compound could do the same."], "values": {"formation energy": 0.04}, "minus_measured": {"formation energy": 0.122}, "volume_above_measured_percent": -2.7}, {"method": "r²SCAN", "program": "our DFT code", "values": {"formation energy": -0.072, "cohesive energy": 2.08}, "minus_measured": {"formation energy": 0.01, "cohesive energy": -0.04}, "volume_above_measured_percent": 0.2, "vCPU_hours": 0.64, "longest_run": "Our DFT code, r²SCAN single point with band energies (16 atoms, 72 k-points, bands at 95 k-points): 50 s on 16 vCPUs (Intel Xeon)"}, {"method": "r²SCAN", "program": "VASP 6.6.1", "values": {"formation energy": -0.07, "cohesive energy": 2.07}, "minus_measured": {"formation energy": 0.012, "cohesive energy": -0.05}, "volume_above_measured_percent": 0.3}, {"method": "r²SCAN", "program": "ABINIT 10.8.3", "values": {"formation energy": -0.072}, "minus_measured": {"formation energy": 0.01}, "volume_above_measured_percent": 0.1}, {"method": "r²SCAN+D3", "program": "our DFT code", "values": {"formation energy": -0.051}, "minus_measured": {"formation energy": 0.031}, "volume_above_measured_percent": -2.1, "vCPU_hours": 0.45, "longest_run": "Our DFT code, r²SCAN+D3 single point with band energies (16 atoms, 72 k-points, bands at 94 k-points): 31 s on 16 vCPUs (Intel Xeon)"}, {"method": "r²SCAN+D4", "program": "our DFT code", "values": {"formation energy": -0.064}, "minus_measured": {"formation energy": 0.018}, "volume_above_measured_percent": -1.3, "vCPU_hours": 0.45, "longest_run": "Our DFT code, r²SCAN+D4 single point (16 atoms, 24 k-points, spin-polarised): 43 s on 4 vCPUs (Intel Xeon)"}, {"method": "r²SCAN+rVV10", "program": "our DFT code", "values": {"formation energy": -0.055, "cohesive energy": 2.29}, "minus_measured": {"formation energy": 0.027, "cohesive energy": 0.17}, "volume_above_measured_percent": -1.5, "vCPU_hours": 0.99, "longest_run": "Our DFT code, r²SCAN+rVV10 relaxation (16 atoms, 48 k-points, 6 steps): 1.7 min on 16 vCPUs (Intel Xeon)"}, {"method": "r²SCAN-L", "program": "VASP 6.6.1", "notes": ["In our tests this functional took one or more elements, which it isn't run on, to energies that seem too low by over 0.1 eV per atom. A compound could do the same."], "values": {"formation energy": -0.066}, "minus_measured": {"formation energy": 0.016}, "volume_above_measured_percent": -1.6}, {"method": "SCAN", "program": "VASP 6.6.1", "values": {"formation energy": -0.016}, "minus_measured": {"formation energy": 0.066}, "volume_above_measured_percent": -2.1}, {"method": "r²SCAN+rVV10, corrected for spin–orbit coupling", "program": "our DFT code", "structure_from": "r²SCAN+rVV10", "spin_orbit_shift_from": {"formation energy": "r²SCAN+rVV10+SOC in our DFT code"}, "values": {"formation energy": -0.054}, "minus_measured": {"formation energy": 0.028}, "vCPU_hours": 0.4, "longest_run": "Our DFT code, r²SCAN+rVV10+SOC single point with band energies (16 atoms, 36 k-points, bands at 17 k-points): 90 s on 16 vCPUs (AMD EPYC)"}, {"method": "r²SCAN, corrected for spin–orbit coupling", "program": "our DFT code", "structure_from": "r²SCAN", "spin_orbit_shift_from": {"formation energy": "r²SCAN+SOC in our DFT code"}, "values": {"formation energy": -0.07}, "minus_measured": {"formation energy": 0.012}, "vCPU_hours": 0.39, "longest_run": "Our DFT code, r²SCAN+SOC single point with band energies (16 atoms, 36 k-points, bands at 17 k-points): 87 s on 16 vCPUs (AMD EPYC)"}], "hybrid functionals": [{"method": "HSE06", "program": "our DFT code", "values": {"formation energy": -0.101}, "minus_measured": {"formation energy": -0.019}, "volume_above_measured_percent": 1.1, "vCPU_hours": 3.6, "longest_run": "Our DFT code, HSE06 relaxation (16 atoms, 36 k-points, 6 steps): 6.4 min on 16 vCPUs (AMD EPYC)"}, {"method": "HSE06", "program": "VASP 6.6.1", "values": {"formation energy": -0.095}, "minus_measured": {"formation energy": -0.013}, "volume_above_measured_percent": 1.0}, {"method": "HSE06+D3", "program": "our DFT code", "values": {"formation energy": -0.054}, "minus_measured": {"formation energy": 0.028}, "volume_above_measured_percent": -4.7, "vCPU_hours": 4.3, "longest_run": "Our DFT code, HSE06+D3 relaxation (16 atoms, 36 k-points, 8 steps): 9.0 min on 16 vCPUs (AMD EPYC)"}, {"method": "HSEsol", "program": "our DFT code", "values": {"formation energy": -0.083}, "minus_measured": {"formation energy": -0.001}, "volume_above_measured_percent": -2.6, "vCPU_hours": 4.1, "longest_run": "Our DFT code, HSEsol relaxation (16 atoms, 36 k-points, 6 steps): 6.8 min on 16 vCPUs (AMD EPYC)"}, {"method": "PBE0", "program": "our DFT code", "values": {"formation energy": -0.112}, "minus_measured": {"formation energy": -0.03}, "volume_above_measured_percent": 0.8, "vCPU_hours": 4.5, "longest_run": "Our DFT code, PBE0 relaxation (16 atoms, 36 k-points, 7 steps): 7.6 min on 16 vCPUs (AMD EPYC)"}, {"method": "r²SCAN0", "program": "our DFT code", "values": {"formation energy": -0.149}, "minus_measured": {"formation energy": -0.067}, "volume_above_measured_percent": -0.4, "vCPU_hours": 6.7, "longest_run": "Our DFT code, r²SCAN0 relaxation (16 atoms, 36 k-points, 6 steps): 13 min on 16 vCPUs (AMD EPYC)"}, {"method": "r²SCANh", "program": "our DFT code", "values": {"formation energy": -0.101}, "minus_measured": {"formation energy": -0.019}, "volume_above_measured_percent": -0.1, "vCPU_hours": 3.5, "longest_run": "Our DFT code, r²SCANh relaxation (16 atoms, 36 k-points, 4 steps): 4.6 min on 16 vCPUs (AMD EPYC)"}, {"method": "HSE06, corrected for spin–orbit coupling", "program": "our DFT code", "structure_from": "HSE06", "spin_orbit_shift_from": {"formation energy": "r²SCAN+SOC in our DFT code"}, "values": {"formation energy": -0.099}, "minus_measured": {"formation energy": -0.017}, "vCPU_hours": 2.4, "longest_run": "Our DFT code, HSE06+SOC single point with band energies (16 atoms, 12 k-points, bands at 3 k-points): 3.6 min on 32 vCPUs (AMD EPYC)"}]}, "without_a_value": [{"methods": ["B3LYP in our DFT code"], "why": "It ran, and gave no value of this that we count. Its report says: Elemental Sb couldn't be calculated in B3LYP, so there is no formation energy."}]}